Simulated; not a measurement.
{"formula": "BiTeI", "space_group": "P3m1", "property": "optical phonons", "units": {"highest phonon at Γ without LO–TO splitting": "cm⁻¹"}, "notes": ["A measured frequency includes anharmonicity, which a harmonic one leaves out, and a mode that the measurement doesn't see can lie higher.", "The starting structure is a calculated one from the Materials Project, with 3 atoms in the primitive cell.", "It is sometimes given in P3, a subgroup of this structure's P3m1.", "A method without structure_from relaxed the crystal itself. Its time sums all of its runs on this crystal, with any search of magnetic orders. A method with structure_from starts from that ground state, whose runs its time leaves out, and so does one with relaxed_again_from, which then relaxes the crystal by its own method. Runs on elements and free atoms, which many crystals share, are mostly left out too. Machines differ, so like runs' times can differ severalfold. K-points are counted before symmetry."], "caution": "Some of these results are doubtful; see the notes after them.", "measured": [{"quantity": "highest zone-centre phonon that isn't an LO mode", "value": 150, "source": "quoted by Akrap et al., arXiv:1406.5356, 2014"}], "calculated": {"learned potentials": [{"method": "PET-MAD, harmonic, on a structure that the potential relaxed and DFT didn't", "program": "the learned potential PET-MAD", "relaxed_again_from": "r²SCAN+rVV10", "calculation": "harmonic phonons in a learned potential", "notes": ["PET-MAD learned no dispersion forces, so the low modes that move whole layers, chains or molecules are unsure."], "values": {"highest phonon at Γ without LO–TO splitting": 150}, "minus_measured": {"highest phonon at Γ without LO–TO splitting": 0}, "vCPU_hours": 0.022, "longest_run": "phonopy, phonon spectrum and thermal properties from given force constants (3 atoms): 2 s on 4 vCPUs (Intel Xeon)"}, {"method": "PET-OMAD, harmonic, on a structure that the potential relaxed and DFT didn't", "program": "the learned potential PET-OMAD", "relaxed_again_from": "r²SCAN+rVV10", "calculation": "harmonic phonons in a learned potential", "notes": ["PET-OMAD learned no dispersion forces, so the low modes that move whole layers, chains or molecules are unsure."], "values": {"highest phonon at Γ without LO–TO splitting": 147}, "minus_measured": {"highest phonon at Γ without LO–TO splitting": -3}, "vCPU_hours": 0.017, "longest_run": "phonopy, phonon spectrum and thermal properties from given force constants (3 atoms): 2 s on 4 vCPUs (Intel Xeon)"}, {"method": "PET-OMat, harmonic, on a structure that the potential relaxed and DFT didn't", "program": "the learned potential PET-OMat", "relaxed_again_from": "r²SCAN+rVV10", "calculation": "harmonic phonons in a learned potential", "notes": ["PET-OMat learned no dispersion forces, so the low modes that move whole layers, chains or molecules are unsure.", "A mode with * that lies below the lowest calculated one may be the interpolation's own error."], "caution": "Some of these results are doubtful; see the notes after them.", "values": {"highest phonon at Γ without LO–TO splitting": 149}, "minus_measured": {"highest phonon at Γ without LO–TO splitting": -1}, "vCPU_hours": 0.019, "longest_run": "phonopy, phonon spectrum and thermal properties from given force constants (3 atoms): 2 s on 4 vCPUs (Intel Xeon)", "notes_on_the_results": {"notes": ["Stability: there are imaginary modes at 1 of the 14 wavevectors that were calculated.", "With every imaginary mode, which is 0.7% of all, taken as a real one of the same size, the sums over the zone give a mean frequency of 72 cm⁻¹, a zero-point energy of 13.5 meV per atom, and at 298 K an entropy of 55.5 and a heat capacity of 24.6 J/(K·mol of atoms)."]}}], "the local density approximation": [{"method": "LDA", "program": "our DFT code", "structure_from": "LDA", "calculation": "lattice dynamics at Γ", "values": {"highest phonon at Γ without LO–TO splitting": 152}, "minus_measured": {"highest phonon at Γ without LO–TO splitting": 2}, "vCPU_hours": 0.061, "longest_run": "Our DFT code, LDA DFPT Γ-point phonons with their ground state (3 atoms, 243 k-points): 55 s on 4 vCPUs (Intel Xeon)"}], "GGAs": [{"method": "AM05", "program": "VASP 6.6.1", "structure_from": "AM05", "calculation": "lattice dynamics at Γ", "caution": "Some of these results are doubtful; see the notes after them.", "values": {"highest phonon at Γ without LO–TO splitting": 151}, "minus_measured": {"highest phonon at Γ without LO–TO splitting": 1}}, {"method": "BLYP", "program": "our DFT code", "structure_from": "BLYP", "calculation": "lattice dynamics at Γ", "caution": "Some of these results are doubtful; see the notes after them.", "values": {"highest phonon at Γ without LO–TO splitting": 135}, "minus_measured": {"highest phonon at Γ without LO–TO splitting": -15}, "vCPU_hours": 0.059, "longest_run": "Our DFT code, BLYP DFPT Γ-point phonons with their ground state (3 atoms, 72 k-points): 53 s on 4 vCPUs (Intel Xeon)"}, {"method": "PBE", "program": "our DFT code", "structure_from": "PBE", "calculation": "lattice dynamics at Γ", "values": {"highest phonon at Γ without LO–TO splitting": 145}, "minus_measured": {"highest phonon at Γ without LO–TO splitting": -5}, "vCPU_hours": 0.3, "longest_run": "Our DFT code, PBE DFPT Γ-point phonons with their ground state (3 atoms, 847 k-points): 60 s on 16 vCPUs (Intel Xeon)"}, {"method": "PBEsol", "program": "our DFT code", "structure_from": "PBEsol", "calculation": "lattice dynamics at Γ", "values": {"highest phonon at Γ without LO–TO splitting": 150}, "minus_measured": {"highest phonon at Γ without LO–TO splitting": 0}, "vCPU_hours": 0.017, "longest_run": "Our DFT code, PBEsol DFPT Γ-point phonons with their ground state (3 atoms, 240 k-points): 15 s on 4 vCPUs (Intel Xeon)"}, {"method": "PBEsol, harmonic, on the crystal relaxed again in that", "program": "our DFT code", "relaxed_again_from": "r²SCAN+rVV10", "calculation": "harmonic phonons", "values": {"highest phonon at Γ without LO–TO splitting": 150}, "minus_measured": {"highest phonon at Γ without LO–TO splitting": 0}, "vCPU_hours": 4.4, "longest_run": "Our DFT code, PBEsol DFPT permittivity and Born charges with their ground state (3 atoms, 240 k-points, 288-point k-mesh for the field's response in a reduced basis): 4.7 min on 4 vCPUs (Intel Xeon)", "notes_on_the_results": {"notes": ["The crystal was first relaxed again in that method, from 38.43 to 37.34 Å³ per atom. That method has no dispersion forces, so the low modes that move whole layers, chains or molecules are unsure."]}}, {"method": "revPBE", "program": "our DFT code", "structure_from": "revPBE", "calculation": "lattice dynamics at Γ", "caution": "Some of these results are doubtful; see the notes after them.", "values": {"highest phonon at Γ without LO–TO splitting": 142}, "minus_measured": {"highest phonon at Γ without LO–TO splitting": -8}, "vCPU_hours": 0.041, "longest_run": "Our DFT code, revPBE DFPT Γ-point phonons with their ground state (3 atoms, 108 k-points): 37 s on 4 vCPUs (Intel Xeon)"}, {"method": "RPBE", "program": "our DFT code", "structure_from": "RPBE", "calculation": "lattice dynamics at Γ", "caution": "Some of these results are doubtful; see the notes after them.", "values": {"highest phonon at Γ without LO–TO splitting": 141}, "minus_measured": {"highest phonon at Γ without LO–TO splitting": -9}, "vCPU_hours": 0.027, "longest_run": "Our DFT code, RPBE DFPT Γ-point phonons with their ground state (3 atoms, 108 k-points): 24 s on 4 vCPUs (Intel Xeon)"}], "GGAs with dispersion forces": [{"method": "BEEF-vdW", "program": "VASP 6.6.1", "structure_from": "BEEF-vdW", "calculation": "lattice dynamics at Γ", "values": {"highest phonon at Γ without LO–TO splitting": 142}, "minus_measured": {"highest phonon at Γ without LO–TO splitting": -8}}, {"method": "optB86b-vdW", "program": "VASP 6.6.1", "structure_from": "optB86b-vdW", "calculation": "lattice dynamics at Γ", "values": {"highest phonon at Γ without LO–TO splitting": 148}, "minus_measured": {"highest phonon at Γ without LO–TO splitting": -2}}, {"method": "optB88-vdW", "program": "VASP 6.6.1", "structure_from": "optB88-vdW", "calculation": "lattice dynamics at Γ", "values": {"highest phonon at Γ without LO–TO splitting": 146}, "minus_measured": {"highest phonon at Γ without LO–TO splitting": -4}}, {"method": "PBE+D3", "program": "our DFT code", "structure_from": "PBE+D3", "calculation": "lattice dynamics at Γ", "values": {"highest phonon at Γ without LO–TO splitting": 151}, "minus_measured": {"highest phonon at Γ without LO–TO splitting": 1}, "vCPU_hours": 0.11, "longest_run": "Our DFT code, PBE+D3 DFPT Γ-point phonons with their ground state (3 atoms, 240 k-points): 99 s on 4 vCPUs (Intel Xeon)"}, {"method": "rev-vdW-DF2", "program": "VASP 6.6.1", "structure_from": "rev-vdW-DF2", "calculation": "lattice dynamics at Γ", "values": {"highest phonon at Γ without LO–TO splitting": 147}, "minus_measured": {"highest phonon at Γ without LO–TO splitting": -3}}, {"method": "revPBE+D3", "program": "our DFT code", "structure_from": "revPBE+D3", "calculation": "lattice dynamics at Γ", "values": {"highest phonon at Γ without LO–TO splitting": 154}, "minus_measured": {"highest phonon at Γ without LO–TO splitting": 4}, "vCPU_hours": 0.062, "longest_run": "Our DFT code, revPBE+D3 DFPT Γ-point phonons with their ground state (3 atoms, 243 k-points): 56 s on 4 vCPUs (Intel Xeon)"}, {"method": "rVV10", "program": "VASP 6.6.1", "structure_from": "rVV10", "calculation": "lattice dynamics at Γ", "values": {"highest phonon at Γ without LO–TO splitting": 142}, "minus_measured": {"highest phonon at Γ without LO–TO splitting": -8}}, {"method": "vdW-DF-cx", "program": "VASP 6.6.1", "structure_from": "vdW-DF-cx", "calculation": "lattice dynamics at Γ", "values": {"highest phonon at Γ without LO–TO splitting": 151}, "minus_measured": {"highest phonon at Γ without LO–TO splitting": 1}}, {"method": "vdW-DF2", "program": "VASP 6.6.1", "structure_from": "vdW-DF2", "calculation": "lattice dynamics at Γ", "values": {"highest phonon at Γ without LO–TO splitting": 132}, "minus_measured": {"highest phonon at Γ without LO–TO splitting": -18}}, {"method": "vdW-DF3-opt2", "program": "VASP 6.6.1", "structure_from": "vdW-DF3-opt2", "calculation": "lattice dynamics at Γ", "values": {"highest phonon at Γ without LO–TO splitting": 148}, "minus_measured": {"highest phonon at Γ without LO–TO splitting": -2}}], "meta-GGAs": [{"method": "LAK", "program": "VASP 6.6.1", "structure_from": "LAK", "calculation": "lattice dynamics at Γ", "values": {"highest phonon at Γ without LO–TO splitting": 143}, "minus_measured": {"highest phonon at Γ without LO–TO splitting": -7}}, {"method": "MS2", "program": "VASP 6.6.1", "structure_from": "MS2", "calculation": "lattice dynamics at Γ", "values": {"highest phonon at Γ without LO–TO splitting": 152}, "minus_measured": {"highest phonon at Γ without LO–TO splitting": 2}}, {"method": "OFR2", "program": "VASP 6.6.1", "structure_from": "OFR2", "calculation": "lattice dynamics at Γ", "values": {"highest phonon at Γ without LO–TO splitting": 152}, "minus_measured": {"highest phonon at Γ without LO–TO splitting": 2}}, {"method": "revTPSS", "program": "VASP 6.6.1", "structure_from": "revTPSS", "calculation": "lattice dynamics at Γ", "values": {"highest phonon at Γ without LO–TO splitting": 150}, "minus_measured": {"highest phonon at Γ without LO–TO splitting": 0}}, {"method": "r²SCAN", "program": "our DFT code", "structure_from": "r²SCAN", "calculation": "lattice dynamics at Γ", "values": {"highest phonon at Γ without LO–TO splitting": 150}, "minus_measured": {"highest phonon at Γ without LO–TO splitting": 0}, "vCPU_hours": 0.086, "longest_run": "Our DFT code, r²SCAN DFPT Γ-point phonons with their ground state (3 atoms, 144 k-points): 77 s on 4 vCPUs (Intel Xeon)"}, {"method": "r²SCAN+D3", "program": "our DFT code", "structure_from": "r²SCAN+D3", "calculation": "lattice dynamics at Γ", "values": {"highest phonon at Γ without LO–TO splitting": 153}, "minus_measured": {"highest phonon at Γ without LO–TO splitting": 3}, "vCPU_hours": 0.082, "longest_run": "Our DFT code, r²SCAN+D3 DFPT Γ-point phonons with their ground state (3 atoms, 144 k-points): 74 s on 4 vCPUs (Intel Xeon)"}, {"method": "r²SCAN+D4", "program": "our DFT code", "structure_from": "r²SCAN+D4", "calculation": "lattice dynamics at Γ", "values": {"highest phonon at Γ without LO–TO splitting": 152}, "minus_measured": {"highest phonon at Γ without LO–TO splitting": 2}, "vCPU_hours": 0.11, "longest_run": "Our DFT code, r²SCAN+D4 finite-difference Γ-point phonons with their ground state (3 atoms, 144 k-points): 95 s on 4 vCPUs (Intel Xeon)"}, {"method": "r²SCAN+rVV10", "program": "our DFT code", "structure_from": "r²SCAN+rVV10", "calculation": "lattice dynamics at Γ", "values": {"highest phonon at Γ without LO–TO splitting": 153}, "minus_measured": {"highest phonon at Γ without LO–TO splitting": 3}, "vCPU_hours": 0.31, "longest_run": "Our DFT code, r²SCAN+rVV10 finite-difference Γ-point phonons with their ground state (3 atoms, 144 k-points): 4.7 min on 4 vCPUs (Intel Xeon)"}, {"method": "r²SCAN+rVV10, harmonic", "program": "our DFT code", "structure_from": "r²SCAN+rVV10", "calculation": "harmonic phonons", "values": {"highest phonon at Γ without LO–TO splitting": 153}, "minus_measured": {"highest phonon at Γ without LO–TO splitting": 3}, "vCPU_hours": 18, "longest_run": "Our DFT code, r²SCAN+rVV10 single point (6 atoms, 144 k-points): 7.2 min on 4 vCPUs (Intel Xeon)"}, {"method": "r²SCAN-L", "program": "VASP 6.6.1", "structure_from": "r²SCAN-L", "calculation": "lattice dynamics at Γ", "values": {"highest phonon at Γ without LO–TO splitting": 148}, "minus_measured": {"highest phonon at Γ without LO–TO splitting": -2}}, {"method": "SCAN", "program": "VASP 6.6.1", "structure_from": "SCAN", "calculation": "lattice dynamics at Γ", "values": {"highest phonon at Γ without LO–TO splitting": 149}, "minus_measured": {"highest phonon at Γ without LO–TO splitting": -1}}], "hybrid functionals": [{"method": "B3LYP", "program": "our DFT code", "structure_from": "B3LYP", "calculation": "lattice dynamics at Γ", "caution": "Some of these results are doubtful; see the notes after them.", "values": {"highest phonon at Γ without LO–TO splitting": 145}, "minus_measured": {"highest phonon at Γ without LO–TO splitting": -5}, "vCPU_hours": 2.0, "longest_run": "Our DFT code, B3LYP DFPT Γ-point phonons with their ground state (3 atoms, 72 k-points): 3.7 min on 32 vCPUs (Intel Xeon)"}, {"method": "HSE06", "program": "our DFT code", "structure_from": "HSE06", "calculation": "lattice dynamics at Γ", "values": {"highest phonon at Γ without LO–TO splitting": 153}, "minus_measured": {"highest phonon at Γ without LO–TO splitting": 3}, "vCPU_hours": 1.1, "longest_run": "Our DFT code, HSE06 DFPT Γ-point phonons with their ground state (3 atoms, 144 k-points): 2.1 min on 32 vCPUs (AMD EPYC)"}, {"method": "HSE06+D3", "program": "our DFT code", "structure_from": "HSE06+D3", "calculation": "lattice dynamics at Γ", "values": {"highest phonon at Γ without LO–TO splitting": 162}, "minus_measured": {"highest phonon at Γ without LO–TO splitting": 12}, "vCPU_hours": 2.9, "longest_run": "Our DFT code, HSE06+D3 DFPT Γ-point phonons with their ground state (3 atoms, 243 k-points): 5.4 min on 32 vCPUs (Intel Xeon)"}, {"method": "HSEsol", "program": "our DFT code", "structure_from": "HSEsol", "calculation": "lattice dynamics at Γ", "values": {"highest phonon at Γ without LO–TO splitting": 156}, "minus_measured": {"highest phonon at Γ without LO–TO splitting": 6}, "vCPU_hours": 1.5, "longest_run": "Our DFT code, HSEsol DFPT Γ-point phonons with their ground state (3 atoms, 196 k-points): 2.7 min on 32 vCPUs (Intel Xeon)"}, {"method": "PBE0", "program": "our DFT code", "structure_from": "PBE0", "calculation": "lattice dynamics at Γ", "values": {"highest phonon at Γ without LO–TO splitting": 154}, "minus_measured": {"highest phonon at Γ without LO–TO splitting": 4}, "vCPU_hours": 1.2, "longest_run": "Our DFT code, PBE0 DFPT Γ-point phonons with their ground state (3 atoms, 144 k-points): 2.2 min on 32 vCPUs (Intel Xeon)"}, {"method": "r²SCAN0", "program": "our DFT code", "structure_from": "r²SCAN0", "calculation": "lattice dynamics at Γ", "values": {"highest phonon at Γ without LO–TO splitting": 157}, "minus_measured": {"highest phonon at Γ without LO–TO splitting": 7}, "vCPU_hours": 1.3, "longest_run": "Our DFT code, r²SCAN0 DFPT Γ-point phonons with their ground state (3 atoms, 144 k-points): 2.5 min on 32 vCPUs (Intel Xeon)"}, {"method": "r²SCANh", "program": "our DFT code", "structure_from": "r²SCANh", "calculation": "lattice dynamics at Γ", "values": {"highest phonon at Γ without LO–TO splitting": 153}, "minus_measured": {"highest phonon at Γ without LO–TO splitting": 3}, "vCPU_hours": 1.1, "longest_run": "Our DFT code, r²SCANh DFPT Γ-point phonons with their ground state (3 atoms, 144 k-points): 2.0 min on 32 vCPUs (Intel Xeon)"}]}, "notes_on_the_results": {"notes_on_several_methods": [{"methods": ["AM05", "BLYP", "revPBE", "RPBE", "B3LYP"], "note": "Its relaxation moved far from the starting structure, so its bonding may differ from the real crystal's."}, {"methods": ["AM05", "BLYP", "revPBE", "RPBE", "B3LYP"], "note": "Its layers, chains or molecules are all but unbound in this functional, so its volume probably depends on where the relaxation stopped."}]}}